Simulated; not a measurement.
{"formula": "MgBr2", "space_group": "P-3m1", "property": "formation and cohesive energy", "units": {"formation energy": "eV per atom", "cohesive energy": "eV per atom"}, "notes": ["A measured enthalpy of formation is usually for about 298 K, and from the elements in their standard states. It includes zero-point motion and the heat that the compound and its elements take up from 0 K, which a calculated formation energy leaves out.", "The measured volume is a single paper's, mostly at room temperature, and other papers' can differ from it by 1 or 2%.", "The starting structure is a calculated one from the Materials Project, with 3 atoms in the primitive cell.", "A method without structure_from relaxed the crystal itself. Its time sums all of its runs on this crystal, with any search of magnetic orders. A method with structure_from starts from that ground state, whose runs its time leaves out, and so does one with relaxed_again_from, which then relaxes the crystal by its own method. Runs on elements and free atoms, which many crystals share, are mostly left out too. Machines differ, so like runs' times can differ severalfold. K-points are counted before symmetry."], "caution": "Some of these results are doubtful; see the notes after them.", "measured": [{"quantity": "enthalpy of formation", "value": -1.811, "conditions": "at 298 K, from enthalpies of solution, taken here to be of the form with space group P-3m1", "source": "Finch et al., Canadian Journal of Chemistry, 1968", "remark": "Measured enthalpies take bromine as liquid, and the calculation as solid."}, {"quantity": "cohesive energy", "value": 3.09, "conditions": "as an enthalpy, which we made from the first enthalpy of formation above and the elements' measured enthalpies of atomisation at 298 K", "source": "for the elements, Cox et al., CODATA Key Values for Thermodynamics, 1989", "remark": "Vibrations, and the free atoms' spin–orbit coupling, usually put such a value below the cohesive energy that is calculated without them, most of all with light or with heavy elements."}], "calculated": {"learned potentials": [{"method": "MACE-MPA-0 (a learned potential that was trained on PBE), at its own relaxed structure and not DFT's", "program": "UPET 0.3.1; MACE 0.3.16; ASE 3.30", "values": {"formation energy": -1.505}, "minus_measured": {"formation energy": 0.306}, "vCPU_hours": 0.28, "longest_run": "The learned potentials MACE-MPA-0, PET-MAD, PET-OMat and PET-OMATPES, relaxation in each (10 atoms): 52 s on 4 vCPUs (AMD EPYC)", "time_is_shared_with": ["PET-MAD", "PET-OMATPES"]}, {"method": "PET-MAD (a learned potential that was trained on r²SCAN), at its own relaxed structure and not DFT's", "program": "UPET 0.3.1; MACE 0.3.16; ASE 3.30", "values": {"formation energy": -1.718}, "minus_measured": {"formation energy": 0.093}, "vCPU_hours": 0.28, "longest_run": "The learned potentials MACE-MPA-0, PET-MAD, PET-OMat and PET-OMATPES, relaxation in each (10 atoms): 52 s on 4 vCPUs (AMD EPYC)", "time_is_shared_with": ["PET-OMATPES", "MACE-MPA-0"]}, {"method": "PET-OMATPES (a learned potential that was trained on r²SCAN), at its own relaxed structure and not DFT's", "program": "UPET 0.3.1; MACE 0.3.16; ASE 3.30", "values": {"formation energy": -1.721}, "minus_measured": {"formation energy": 0.09}, "vCPU_hours": 0.28, "longest_run": "The learned potentials MACE-MPA-0, PET-MAD, PET-OMat and PET-OMATPES, relaxation in each (10 atoms): 52 s on 4 vCPUs (AMD EPYC)", "time_is_shared_with": ["PET-MAD", "MACE-MPA-0"]}], "the local density approximation": [{"method": "LDA", "program": "our DFT code", "notes": ["Its PAW files were made for PBE, and in tests two programs' LDA formation energies typically differed by 0.01 eV per atom, and by 0.02 in oxides."], "values": {"formation energy": -1.52}, "minus_measured": {"formation energy": 0.291}, "volume_above_measured_percent": -4.8, "vCPU_hours": 0.018, "longest_run": "Our DFT code, LDA relaxation (3 atoms, 144 k-points, 7 steps): 4 s on 4 vCPUs (AMD EPYC)"}], "GGAs": [{"method": "BLYP", "program": "our DFT code", "caution": "Some of these results are doubtful; see the notes after them.", "values": {"formation energy": -1.599}, "minus_measured": {"formation energy": 0.212}, "volume_above_measured_percent": 90.6, "vCPU_hours": 0.032, "longest_run": "Our DFT code, BLYP relaxation (3 atoms, 144 k-points, 30 steps): 14 s on 4 vCPUs (AMD EPYC)"}, {"method": "PBE", "program": "VASP 6.6.1", "values": {"formation energy": -1.507}, "minus_measured": {"formation energy": 0.304}, "volume_above_measured_percent": 19.8}, {"method": "PBE", "program": "our DFT code", "values": {"formation energy": -1.509}, "minus_measured": {"formation energy": 0.302}, "volume_above_measured_percent": 20.6, "vCPU_hours": 0.021, "longest_run": "Our DFT code, PBE relaxation (3 atoms, 144 k-points, 9 steps): 4 s on 4 vCPUs (AMD EPYC)"}, {"method": "PBEsol", "program": "our DFT code", "values": {"formation energy": -1.508}, "minus_measured": {"formation energy": 0.303}, "volume_above_measured_percent": 6.0, "vCPU_hours": 0.019, "longest_run": "Our DFT code, PBEsol relaxation (3 atoms, 576 k-points, 6 steps): 5 s on 4 vCPUs (AMD EPYC)"}, {"method": "PBEsol", "program": "VASP 6.6.1", "values": {"formation energy": -1.507}, "minus_measured": {"formation energy": 0.304}, "volume_above_measured_percent": 6.0}, {"method": "revPBE", "program": "our DFT code", "caution": "Some of these results are doubtful; see the notes after them.", "values": {"formation energy": -1.49}, "minus_measured": {"formation energy": 0.321}, "volume_above_measured_percent": 47.0, "vCPU_hours": 0.021, "longest_run": "Our DFT code, revPBE relaxation (3 atoms, 144 k-points, 13 steps): 6 s on 4 vCPUs (AMD EPYC)"}, {"method": "RPBE", "program": "our DFT code", "caution": "Some of these results are doubtful; see the notes after them.", "values": {"formation energy": -1.481}, "minus_measured": {"formation energy": 0.33}, "volume_above_measured_percent": 34.8, "vCPU_hours": 0.021, "longest_run": "Our DFT code, RPBE relaxation (3 atoms, 144 k-points, 10 steps): 5 s on 4 vCPUs (AMD EPYC)"}], "GGAs with dispersion forces": [{"method": "BEEF-vdW", "program": "VASP 6.6.1", "values": {"formation energy": -1.536}, "minus_measured": {"formation energy": 0.275}, "volume_above_measured_percent": 11.8}, {"method": "optB86b-vdW", "program": "VASP 6.6.1", "values": {"formation energy": -1.548}, "minus_measured": {"formation energy": 0.263}, "volume_above_measured_percent": 1.6}, {"method": "optB88-vdW", "program": "VASP 6.6.1", "values": {"formation energy": -1.59}, "minus_measured": {"formation energy": 0.221}, "volume_above_measured_percent": 2.4}, {"method": "PBE+D3", "program": "our DFT code", "values": {"formation energy": -1.52}, "minus_measured": {"formation energy": 0.291}, "volume_above_measured_percent": 0.8, "vCPU_hours": 0.019, "longest_run": "Our DFT code, PBE+D3 relaxation (3 atoms, 144 k-points, 7 steps): 4 s on 4 vCPUs (AMD EPYC)"}, {"method": "rev-vdW-DF2", "program": "VASP 6.6.1", "values": {"formation energy": -1.544}, "minus_measured": {"formation energy": 0.267}, "volume_above_measured_percent": 1.9}, {"method": "revPBE+D3", "program": "our DFT code", "values": {"formation energy": -1.534}, "minus_measured": {"formation energy": 0.277}, "volume_above_measured_percent": -1.3, "vCPU_hours": 0.019, "longest_run": "Our DFT code, revPBE+D3 relaxation (3 atoms, 144 k-points, 6 steps): 4 s on 4 vCPUs (AMD EPYC)"}, {"method": "rVV10", "program": "VASP 6.6.1", "values": {"formation energy": -1.513}, "minus_measured": {"formation energy": 0.298}, "volume_above_measured_percent": 3.0}, {"method": "vdW-DF-cx", "program": "VASP 6.6.1", "values": {"formation energy": -1.542}, "minus_measured": {"formation energy": 0.269}, "volume_above_measured_percent": 2.5}, {"method": "vdW-DF2", "program": "VASP 6.6.1", "values": {"formation energy": -1.598}, "minus_measured": {"formation energy": 0.213}, "volume_above_measured_percent": 9.9}, {"method": "vdW-DF3-opt2", "program": "VASP 6.6.1", "values": {"formation energy": -1.539}, "minus_measured": {"formation energy": 0.272}, "volume_above_measured_percent": 0.4}, {"method": "BEEF-vdW, with its ensemble's spread", "program": "VASP 6.6.1", "relaxed_again_from": "r²SCAN+rVV10", "uncertainty_of_the_calculation": {"formation energy": 0.16}, "values": {"formation energy": -1.536}, "minus_measured": {"formation energy": 0.275}}], "meta-GGAs": [{"method": "LAK", "program": "VASP 6.6.1", "values": {"formation energy": -1.652}, "minus_measured": {"formation energy": 0.159}, "volume_above_measured_percent": 3.7}, {"method": "MS2", "program": "VASP 6.6.1", "values": {"formation energy": -1.592}, "minus_measured": {"formation energy": 0.219}, "volume_above_measured_percent": 8.5}, {"method": "OFR2", "program": "VASP 6.6.1", "notes": ["In our tests this functional took one or more elements, which it isn't run on, to energies that seem too low by over 0.1 eV per atom. A compound could do the same."], "values": {"formation energy": -1.561}, "minus_measured": {"formation energy": 0.25}, "volume_above_measured_percent": 0.5}, {"method": "revTPSS", "program": "VASP 6.6.1", "notes": ["In our tests this functional took one or more elements, which it isn't run on, to energies that seem too low by over 0.1 eV per atom. A compound could do the same."], "caution": "Some of these results are doubtful; see the notes after them.", "values": {"formation energy": -1.607}, "minus_measured": {"formation energy": 0.204}, "volume_above_measured_percent": 29.3}, {"method": "r²SCAN", "program": "our DFT code", "values": {"formation energy": -1.716, "cohesive energy": 3.17}, "minus_measured": {"formation energy": 0.095, "cohesive energy": 0.08}, "volume_above_measured_percent": 6.7, "vCPU_hours": 0.027, "longest_run": "Our DFT code, r²SCAN relaxation (3 atoms, 576 k-points, 3 steps): 5 s on 4 vCPUs (AMD EPYC)"}, {"method": "r²SCAN", "program": "VASP 6.6.1", "values": {"formation energy": -1.719, "cohesive energy": 3.17}, "minus_measured": {"formation energy": 0.092, "cohesive energy": 0.08}, "volume_above_measured_percent": 6.1}, {"method": "r²SCAN", "program": "ABINIT 10.8.3", "values": {"formation energy": -1.721}, "minus_measured": {"formation energy": 0.09}, "volume_above_measured_percent": 6.7}, {"method": "r²SCAN+D3", "program": "our DFT code", "values": {"formation energy": -1.717}, "minus_measured": {"formation energy": 0.094}, "volume_above_measured_percent": 1.0, "vCPU_hours": 0.021, "longest_run": "Our DFT code, r²SCAN+D3 relaxation (3 atoms, 144 k-points, 6 steps): 4 s on 4 vCPUs (AMD EPYC)"}, {"method": "r²SCAN+D4", "program": "our DFT code", "values": {"formation energy": -1.727}, "minus_measured": {"formation energy": 0.084}, "volume_above_measured_percent": 2.7, "vCPU_hours": 0.019, "longest_run": "Our DFT code, r²SCAN+D4 relaxation (3 atoms, 144 k-points, 6 steps): 4 s on 4 vCPUs (AMD EPYC)"}, {"method": "r²SCAN+rVV10", "program": "our DFT code", "values": {"formation energy": -1.71, "cohesive energy": 3.3}, "minus_measured": {"formation energy": 0.101, "cohesive energy": 0.21}, "volume_above_measured_percent": 1.0, "vCPU_hours": 0.021, "longest_run": "Our DFT code, r²SCAN+rVV10 relaxation (3 atoms, 576 k-points, 3 steps): 5 s on 4 vCPUs (AMD EPYC)"}, {"method": "r²SCAN-L", "program": "VASP 6.6.1", "notes": ["In our tests this functional took one or more elements, which it isn't run on, to energies that seem too low by over 0.1 eV per atom. A compound could do the same."], "values": {"formation energy": -1.632}, "minus_measured": {"formation energy": 0.179}, "volume_above_measured_percent": 4.2}, {"method": "SCAN", "program": "VASP 6.6.1", "values": {"formation energy": -1.695}, "minus_measured": {"formation energy": 0.116}, "volume_above_measured_percent": 4.3}], "hybrid functionals": [{"method": "B3LYP", "program": "our DFT code", "caution": "Some of these results are doubtful; see the notes after them.", "values": {"formation energy": -1.734}, "minus_measured": {"formation energy": 0.077}, "volume_above_measured_percent": 79.1, "vCPU_hours": 0.28, "longest_run": "Our DFT code, B3LYP relaxation (3 atoms, 48 k-points, 22 steps): 41 s on 16 vCPUs (Intel Xeon)"}, {"method": "HSE06", "program": "our DFT code", "values": {"formation energy": -1.66}, "minus_measured": {"formation energy": 0.151}, "volume_above_measured_percent": 17.4, "vCPU_hours": 0.13, "longest_run": "Our DFT code, HSE06 relaxation (3 atoms, 48 k-points, 7 steps): 10 s on 16 vCPUs (AMD EPYC)"}, {"method": "HSE06", "program": "VASP 6.6.1", "values": {"formation energy": -1.662}, "minus_measured": {"formation energy": 0.149}, "volume_above_measured_percent": 17.7}, {"method": "HSE06+D3", "program": "our DFT code", "values": {"formation energy": -1.674}, "minus_measured": {"formation energy": 0.137}, "volume_above_measured_percent": -2.7, "vCPU_hours": 0.086, "longest_run": "Our DFT code, HSE06+D3 relaxation (3 atoms, 48 k-points, 7 steps): 8 s on 16 vCPUs (AMD EPYC)"}, {"method": "HSEsol", "program": "our DFT code", "values": {"formation energy": -1.675}, "minus_measured": {"formation energy": 0.136}, "volume_above_measured_percent": 5.9, "vCPU_hours": 0.16, "longest_run": "Our DFT code, HSEsol relaxation (3 atoms, 48 k-points, 8 steps): 20 s on 16 vCPUs (AMD EPYC)"}, {"method": "PBE0", "program": "our DFT code", "values": {"formation energy": -1.671}, "minus_measured": {"formation energy": 0.14}, "volume_above_measured_percent": 16.9, "vCPU_hours": 0.11, "longest_run": "Our DFT code, PBE0 relaxation (3 atoms, 48 k-points, 7 steps): 8 s on 16 vCPUs (AMD EPYC)"}, {"method": "r²SCAN0", "program": "our DFT code", "values": {"formation energy": -1.798}, "minus_measured": {"formation energy": 0.013}, "volume_above_measured_percent": 6.1, "vCPU_hours": 0.11, "longest_run": "Our DFT code, r²SCAN0 relaxation (3 atoms, 48 k-points, 5 steps): 12 s on 16 vCPUs (Intel Xeon)"}, {"method": "r²SCANh", "program": "our DFT code", "values": {"formation energy": -1.753}, "minus_measured": {"formation energy": 0.058}, "volume_above_measured_percent": 6.5, "vCPU_hours": 0.083, "longest_run": "Our DFT code, r²SCANh single point with band energies (3 atoms, 75 k-points, bands at 1 k-point): 8 s on 16 vCPUs (AMD EPYC)"}], "the RPA": [{"method": "RPA", "program": "VASP 6.6.1", "structure_from": "r²SCAN+rVV10", "uncertainty_of_the_calculation": {"formation energy": 0.03, "cohesive energy": 0.05}, "notes": ["The RPA's orbitals, r²SCAN's and not PBEsol's, were chosen here partly because they matched measured energies and volumes slightly better, in tests that may have included this crystal."], "values": {"formation energy": -1.79, "cohesive energy": 3.02}, "minus_measured": {"formation energy": 0.02, "cohesive energy": -0.07}}], "quantum Monte Carlo and coupled clusters": [{"method": "AFQMC", "program": "Our DFT code; VASP 6.6.1", "structure_from": "r²SCAN+rVV10", "uncertainty_of_the_calculation": {"cohesive energy": 0.06}, "notes": ["Our DFT code calculated the energy by auxiliary-field quantum Monte Carlo (AFQMC) for the structure that r²SCAN+rVV10 relaxed, in a supercell of 9 atoms at one k-point, with a basis made from PBEsol's orbitals. VASP carried it to the infinite crystal by the random-phase approximation (RPA) on Hartree–Fock orbitals."], "values": {"cohesive energy": 3.23}, "minus_measured": {"cohesive energy": 0.14}}, {"method": "diffusion Monte Carlo", "program": "QMCPACK 4.4.0; Quantum ESPRESSO 7.5", "structure_from": "r²SCAN+rVV10", "uncertainty_of_the_calculation": {"cohesive energy": 0.07}, "values": {"cohesive energy": 3.2}, "minus_measured": {"cohesive energy": 0.11}, "notes_on_the_results": {"notes": ["Spin–orbit coupling, which is left out, lowers the free atoms by about 0.10 eV per atom, by measured or calculated levels, so the cohesive energy of MgBr₂ is too high by up to about that much, here and in a functional alike. In our tests this set-up bound four binary compounds of Mg or Al too weakly, by 0.05 to 0.12 eV per atom, so the cohesive energy of MgBr₂ may be too low by about that much."]}}]}, "without_a_value": [{"methods": ["AM05 in VASP"], "why": "It gave no result. The electrons did not reach self-consistency."}], "notes_on_the_results": {"notes_on_several_methods": [{"methods": ["BLYP", "revPBE", "revTPSS", "B3LYP"], "note": "Its relaxation moved far from the starting structure, so its bonding may differ from the real crystal's."}, {"methods": ["BLYP", "revPBE", "RPBE", "revTPSS", "B3LYP"], "note": "Its layers, chains or molecules are all but unbound in this functional, so its volume probably depends on where the relaxation stopped."}]}}